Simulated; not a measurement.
{"formula": "CsAuI3", "space_group": "I4/mmm", "property": "cell", "units": {"volume": "Å³ per atom", "a": "Å", "c": "Å"}, "notes": ["The measured volume is a single paper's, mostly at room temperature, and other papers' can differ from it by 1 or 2%.", "A calculated cell leaves out zero-point and thermal expansion, unless its method names them.", "The starting structure is a measured one from the Crystallography Open Database, with 10 atoms in the primitive cell.", "A method without structure_from relaxed the crystal itself. Its time sums all of its runs on this crystal, with any search of magnetic orders. A method with structure_from starts from that ground state, whose runs its time leaves out, and so does one with relaxed_again_from, which then relaxes the crystal by its own method. Runs on elements and free atoms, which many crystals share, are mostly left out too. Machines differ, so like runs' times can differ severalfold. K-points are counted before symmetry."], "measured": [{"quantity": "volume", "value": 41.49, "conditions": "at 297 K", "source": "Matsushita et al., Acta Crystallographica C, 1997; COD 2006239"}, {"quantity": "a", "value": 8.284, "conditions": "at 297 K", "source": "Matsushita et al., Acta Crystallographica C, 1997; COD 2006239"}, {"quantity": "c", "value": 12.092, "conditions": "at 297 K", "source": "Matsushita et al., Acta Crystallographica C, 1997; COD 2006239"}], "calculated": {"the local density approximation": [{"method": "LDA", "program": "our DFT code", "values": {"volume": 37.15, "a": 7.999, "c": 11.612}, "minus_measured": {"volume": -4.34, "a": -0.285, "c": -0.48}, "volume_above_measured_percent": -10.5, "vCPU_hours": 0.21, "longest_run": "Our DFT code, LDA single point with band energies (10 atoms, 75 k-points, bands at 60 k-points): 30 s on 4 vCPUs (Intel Xeon)"}], "GGAs": [{"method": "AM05", "program": "VASP 6.6.1", "values": {"volume": 42.57, "a": 8.307, "c": 12.337}, "minus_measured": {"volume": 1.08, "a": 0.023, "c": 0.245}, "volume_above_measured_percent": 2.6}, {"method": "BLYP", "program": "our DFT code", "values": {"volume": 51.97, "a": 8.89, "c": 13.151}, "minus_measured": {"volume": 10.48, "a": 0.606, "c": 1.059}, "volume_above_measured_percent": 25.3, "vCPU_hours": 0.2, "longest_run": "Our DFT code, BLYP relaxation (10 atoms, 75 k-points, 7 steps): 49 s on 4 vCPUs (Intel Xeon)"}, {"method": "PBE", "program": "VASP 6.6.1", "values": {"volume": 44.79, "a": 8.461, "c": 12.514}, "minus_measured": {"volume": 3.3, "a": 0.177, "c": 0.422}, "volume_above_measured_percent": 8.0}, {"method": "PBE", "program": "our DFT code", "values": {"volume": 44.81, "a": 8.463, "c": 12.511}, "minus_measured": {"volume": 3.32, "a": 0.179, "c": 0.419}, "volume_above_measured_percent": 8.0, "vCPU_hours": 0.21, "longest_run": "Our DFT code, PBE single point with band energies (10 atoms, 75 k-points, bands at 50 k-points): 48 s on 4 vCPUs (Intel Xeon)"}, {"method": "PBEsol", "program": "our DFT code", "values": {"volume": 39.57, "a": 8.148, "c": 11.921}, "minus_measured": {"volume": -1.92, "a": -0.136, "c": -0.171}, "volume_above_measured_percent": -4.6, "vCPU_hours": 0.19, "longest_run": "Our DFT code, PBEsol single point with band energies (10 atoms, 75 k-points, bands at 60 k-points): 37 s on 4 vCPUs (Intel Xeon)"}, {"method": "PBEsol", "program": "VASP 6.6.1", "values": {"volume": 39.56, "a": 8.144, "c": 11.928}, "minus_measured": {"volume": -1.93, "a": -0.14, "c": -0.164}, "volume_above_measured_percent": -4.7}, {"method": "revPBE", "program": "our DFT code", "values": {"volume": 51.74, "a": 8.849, "c": 13.215}, "minus_measured": {"volume": 10.25, "a": 0.565, "c": 1.123}, "volume_above_measured_percent": 24.7, "vCPU_hours": 0.22, "longest_run": "Our DFT code, revPBE relaxation (10 atoms, 75 k-points, 7 steps): 48 s on 4 vCPUs (Intel Xeon)"}, {"method": "RPBE", "program": "our DFT code", "values": {"volume": 53.7, "a": 8.965, "c": 13.364}, "minus_measured": {"volume": 12.21, "a": 0.681, "c": 1.272}, "volume_above_measured_percent": 29.4, "vCPU_hours": 0.25, "longest_run": "Our DFT code, RPBE relaxation (10 atoms, 75 k-points, 8 steps): 53 s on 4 vCPUs (Intel Xeon)"}], "GGAs with dispersion forces": [{"method": "BEEF-vdW", "program": "VASP 6.6.1", "values": {"volume": 46.68, "a": 8.609, "c": 12.596}, "minus_measured": {"volume": 5.19, "a": 0.325, "c": 0.504}, "volume_above_measured_percent": 12.5}, {"method": "optB86b-vdW", "program": "VASP 6.6.1", "values": {"volume": 40.38, "a": 8.216, "c": 11.963}, "minus_measured": {"volume": -1.11, "a": -0.068, "c": -0.129}, "volume_above_measured_percent": -2.7}, {"method": "optB88-vdW", "program": "VASP 6.6.1", "values": {"volume": 41.34, "a": 8.283, "c": 12.05}, "minus_measured": {"volume": -0.15, "a": -0.001, "c": -0.042}, "volume_above_measured_percent": -0.4}, {"method": "PBE+D3", "program": "our DFT code", "values": {"volume": 40.7, "a": 8.23, "c": 12.016}, "minus_measured": {"volume": -0.79, "a": -0.054, "c": -0.076}, "volume_above_measured_percent": -1.9, "vCPU_hours": 0.22, "longest_run": "Our DFT code, PBE+D3 single point with band energies (10 atoms, 75 k-points, bands at 60 k-points): 46 s on 4 vCPUs (Intel Xeon)"}, {"method": "rev-vdW-DF2", "program": "VASP 6.6.1", "values": {"volume": 40.66, "a": 8.234, "c": 11.993}, "minus_measured": {"volume": -0.83, "a": -0.05, "c": -0.099}, "volume_above_measured_percent": -2.0}, {"method": "revPBE+D3", "program": "our DFT code", "values": {"volume": 41.06, "a": 8.255, "c": 12.051}, "minus_measured": {"volume": -0.43, "a": -0.029, "c": -0.041}, "volume_above_measured_percent": -1.0, "vCPU_hours": 0.23, "longest_run": "Our DFT code, revPBE+D3 relaxation (10 atoms, 75 k-points, 6 steps): 38 s on 4 vCPUs (Intel Xeon)"}, {"method": "rVV10", "program": "VASP 6.6.1", "values": {"volume": 41.75, "a": 8.321, "c": 12.061}, "minus_measured": {"volume": 0.26, "a": 0.037, "c": -0.031}, "volume_above_measured_percent": 0.6}, {"method": "vdW-DF-cx", "program": "VASP 6.6.1", "values": {"volume": 39.71, "a": 8.169, "c": 11.901}, "minus_measured": {"volume": -1.78, "a": -0.115, "c": -0.191}, "volume_above_measured_percent": -4.3}, {"method": "vdW-DF2", "program": "VASP 6.6.1", "values": {"volume": 46.79, "a": 8.643, "c": 12.527}, "minus_measured": {"volume": 5.3, "a": 0.359, "c": 0.435}, "volume_above_measured_percent": 12.8}, {"method": "vdW-DF3-opt2", "program": "VASP 6.6.1", "values": {"volume": 40.05, "a": 8.196, "c": 11.924}, "minus_measured": {"volume": -1.44, "a": -0.088, "c": -0.168}, "volume_above_measured_percent": -3.5}], "meta-GGAs": [{"method": "LAK", "program": "VASP 6.6.1", "values": {"volume": 44.98, "a": 8.525, "c": 12.379}, "minus_measured": {"volume": 3.49, "a": 0.241, "c": 0.287}, "volume_above_measured_percent": 8.4}, {"method": "MS2", "program": "VASP 6.6.1", "values": {"volume": 41.39, "a": 8.252, "c": 12.157}, "minus_measured": {"volume": -0.1, "a": -0.032, "c": 0.065}, "volume_above_measured_percent": -0.2}, {"method": "revTPSS", "program": "VASP 6.6.1", "values": {"volume": 42.01, "a": 8.295, "c": 12.212}, "minus_measured": {"volume": 0.52, "a": 0.011, "c": 0.12}, "volume_above_measured_percent": 1.3}, {"method": "r²SCAN", "program": "our DFT code", "values": {"volume": 42.8, "a": 8.355, "c": 12.265}, "minus_measured": {"volume": 1.31, "a": 0.071, "c": 0.173}, "volume_above_measured_percent": 3.2, "vCPU_hours": 0.17, "longest_run": "Our DFT code, r²SCAN single point with band energies (10 atoms, 75 k-points, bands at 23 k-points): 34 s on 4 vCPUs (Intel Xeon)"}, {"method": "r²SCAN", "program": "VASP 6.6.1", "values": {"volume": 42.81, "a": 8.358, "c": 12.255}, "minus_measured": {"volume": 1.32, "a": 0.074, "c": 0.163}, "volume_above_measured_percent": 3.2}, {"method": "r²SCAN", "program": "ABINIT 10.8.3", "values": {"volume": 42.69, "a": 8.346, "c": 12.257}, "minus_measured": {"volume": 1.2, "a": 0.062, "c": 0.165}, "volume_above_measured_percent": 2.9}, {"method": "r²SCAN+D3", "program": "our DFT code", "values": {"volume": 41.16, "a": 8.257, "c": 12.074}, "minus_measured": {"volume": -0.33, "a": -0.027, "c": -0.018}, "volume_above_measured_percent": -0.8, "vCPU_hours": 0.21, "longest_run": "Our DFT code, r²SCAN+D3 relaxation (10 atoms, 3×3×3 k-mesh, 6 steps): 31 s on 4 vCPUs (Intel Xeon)"}, {"method": "r²SCAN+D4", "program": "our DFT code", "values": {"volume": 41.65, "a": 8.287, "c": 12.13}, "minus_measured": {"volume": 0.16, "a": 0.003, "c": 0.038}, "volume_above_measured_percent": 0.4, "vCPU_hours": 0.14, "longest_run": "Our DFT code, r²SCAN+D4 single point (10 atoms, 3×3×3 k-mesh, spin-polarised): 20 s on 4 vCPUs (Intel Xeon)"}, {"method": "r²SCAN+rVV10", "program": "our DFT code", "values": {"volume": 40.48, "a": 8.216, "c": 11.992}, "minus_measured": {"volume": -1.01, "a": -0.068, "c": -0.1}, "volume_above_measured_percent": -2.4, "vCPU_hours": 0.32, "longest_run": "Our DFT code, r²SCAN+rVV10 relaxation (10 atoms, 5×5×5 k-mesh, 2 steps): 43 s on 4 vCPUs (AMD EPYC 7R13)"}, {"method": "r²SCAN-L", "program": "VASP 6.6.1", "values": {"volume": 42.8, "a": 8.366, "c": 12.231}, "minus_measured": {"volume": 1.31, "a": 0.082, "c": 0.139}, "volume_above_measured_percent": 3.2}, {"method": "SCAN", "program": "VASP 6.6.1", "values": {"volume": 41.72, "a": 8.287, "c": 12.149}, "minus_measured": {"volume": 0.23, "a": 0.003, "c": 0.057}, "volume_above_measured_percent": 0.5}], "hybrid functionals": [{"method": "B3LYP", "program": "our DFT code", "values": {"volume": 50.24, "a": 8.805, "c": 12.961}, "minus_measured": {"volume": 8.75, "a": 0.521, "c": 0.869}, "volume_above_measured_percent": 21.1, "vCPU_hours": 0.73, "longest_run": "Our DFT code, B3LYP relaxation (10 atoms, 3×3×3 k-mesh, 7 steps): 1.7 min on 16 vCPUs (Intel Xeon)"}, {"method": "HSE06", "program": "our DFT code", "values": {"volume": 44.65, "a": 8.457, "c": 12.487}, "minus_measured": {"volume": 3.16, "a": 0.173, "c": 0.395}, "volume_above_measured_percent": 7.6, "vCPU_hours": 0.69, "longest_run": "Our DFT code, HSE06 relaxation (10 atoms, 3×3×3 k-mesh, 6 steps): 59 s on 16 vCPUs (AMD EPYC)"}, {"method": "HSE06", "program": "VASP 6.6.1", "values": {"volume": 44.68, "a": 8.454, "c": 12.503}, "minus_measured": {"volume": 3.19, "a": 0.17, "c": 0.411}, "volume_above_measured_percent": 7.7}, {"method": "HSE06+D3", "program": "our DFT code", "values": {"volume": 39.42, "a": 8.135, "c": 11.914}, "minus_measured": {"volume": -2.07, "a": -0.149, "c": -0.178}, "volume_above_measured_percent": -5.0, "vCPU_hours": 0.9, "longest_run": "Our DFT code, HSE06+D3 relaxation (10 atoms, 3×3×3 k-mesh, 6 steps): 98 s on 16 vCPUs (Intel Xeon)"}, {"method": "HSEsol", "program": "our DFT code", "values": {"volume": 40.68, "a": 8.212, "c": 12.066}, "minus_measured": {"volume": -0.81, "a": -0.072, "c": -0.026}, "volume_above_measured_percent": -2.0, "vCPU_hours": 1.4, "longest_run": "Our DFT code, HSEsol relaxation (10 atoms, 3×3×3 k-mesh, 6 steps): 2.8 min on 16 vCPUs (AMD EPYC)"}, {"method": "PBE0", "program": "our DFT code", "values": {"volume": 44.74, "a": 8.471, "c": 12.471}, "minus_measured": {"volume": 3.25, "a": 0.187, "c": 0.379}, "volume_above_measured_percent": 7.8, "vCPU_hours": 0.89, "longest_run": "Our DFT code, PBE0 relaxation (10 atoms, 3×3×3 k-mesh, 6 steps): 93 s on 16 vCPUs (AMD EPYC)"}, {"method": "r²SCAN0", "program": "our DFT code", "values": {"volume": 43.29, "a": 8.398, "c": 12.274}, "minus_measured": {"volume": 1.8, "a": 0.114, "c": 0.182}, "volume_above_measured_percent": 4.3, "vCPU_hours": 0.75, "longest_run": "Our DFT code, r²SCAN0 relaxation (10 atoms, 3×3×3 k-mesh, 5 steps): 77 s on 16 vCPUs (AMD EPYC)"}, {"method": "r²SCANh", "program": "our DFT code", "values": {"volume": 43.02, "a": 8.373, "c": 12.273}, "minus_measured": {"volume": 1.53, "a": 0.089, "c": 0.181}, "volume_above_measured_percent": 3.7, "vCPU_hours": 1.3, "longest_run": "Our DFT code, r²SCANh relaxation (10 atoms, 3×3×3 k-mesh, 5 steps): 2.9 min on 16 vCPUs (Intel Xeon)"}]}, "without_a_value": [{"methods": ["OFR2 in VASP"], "why": "Our set-up doesn't run it."}]}